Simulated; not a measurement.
{"formula": "CaFeSi2O6", "space_group": "C2/c", "property": "cell", "units": {"volume": "Å³ per atom", "a": "Å", "b": "Å", "c": "Å", "β": "degrees"}, "notes": ["The measured volume is a single paper's, mostly at room temperature, and other papers' can differ from it by 1 or 2%.", "A calculated cell leaves out zero-point and thermal expansion, unless its method names them.", "The starting structure is a measured one from the Crystallography Open Database, with 20 atoms in the primitive cell.", "The ground states with a U are in r²SCAN+U (U = 2.5 eV on Fe) and PBE+U (U = 3.5 eV on Fe).", "Each ground state has the lowest of a few collinear magnetic orders, which needn't be the real crystal's.", "The measured cell has been carried to the calculated one's setting, which needn't be its paper's.", "A method without structure_from relaxed the crystal itself. Its time sums all of its runs on this crystal, with any search of magnetic orders. A method with structure_from starts from that ground state, whose runs its time leaves out, and so does one with relaxed_again_from, which then relaxes the crystal by its own method. Runs on elements and free atoms, which many crystals share, are mostly left out too. Machines differ, so like runs' times can differ severalfold. K-points are counted before symmetry."], "measured": [{"quantity": "volume", "value": 11.27, "conditions": "at 298 K", "source": "Redhammer, American Mineralogist, 2006; COD 9010072"}, {"quantity": "a", "value": 9.845, "conditions": "at 298 K", "source": "Redhammer, American Mineralogist, 2006; COD 9010072"}, {"quantity": "b", "value": 9.029, "conditions": "at 298 K", "source": "Redhammer, American Mineralogist, 2006; COD 9010072"}, {"quantity": "c", "value": 5.245, "conditions": "at 298 K", "source": "Redhammer, American Mineralogist, 2006; COD 9010072"}, {"quantity": "β", "value": 104.78, "conditions": "at 298 K", "source": "Redhammer, American Mineralogist, 2006; COD 9010072"}], "calculated": {"the local density approximation": [{"method": "LDA", "program": "our DFT code", "notes": ["The ground state's runs didn't search the filling of the open d or f shell, so a state of lower energy, perhaps with a gap, may have been missed."], "values": {"volume": 10.61, "a": 9.822, "b": 8.688, "c": 5.116, "β": 103.64}, "minus_measured": {"volume": -0.66, "a": -0.023, "b": -0.341, "c": -0.129, "β": -1.14}, "volume_above_measured_percent": -5.9, "magnetic_order": "antiferromagnetic", "vCPU_hours": 3.2, "longest_run": "Our DFT code, LDA relaxation (20 atoms, 168 k-points, spin-polarised, 10 steps): 2.1 min on 16 vCPUs (Intel Xeon)"}], "GGAs": [{"method": "AM05", "program": "VASP 6.6.1", "values": {"volume": 11.12}, "minus_measured": {"volume": -0.15}, "volume_above_measured_percent": -1.3, "magnetic_order": "ferromagnetic"}, {"method": "BLYP", "program": "our DFT code", "values": {"volume": 11.83, "a": 10.118, "b": 9.088, "c": 5.318, "β": 104.6}, "minus_measured": {"volume": 0.56, "a": 0.273, "b": 0.059, "c": 0.073, "β": -0.18}, "volume_above_measured_percent": 5.0, "magnetic_order": "antiferromagnetic", "vCPU_hours": 2.6, "longest_run": "Our DFT code, BLYP relaxation (20 atoms, 168 k-points, spin-polarised, 12 steps): 3.7 min on 16 vCPUs (Intel Xeon)"}, {"method": "PBE", "program": "our DFT code", "values": {"volume": 11.48, "a": 10.036, "b": 8.988, "c": 5.251, "β": 104.16}, "minus_measured": {"volume": 0.21, "a": 0.191, "b": -0.041, "c": 0.006, "β": -0.62}, "volume_above_measured_percent": 1.9, "magnetic_order": "antiferromagnetic", "vCPU_hours": 2.2, "longest_run": "Our DFT code, PBE single point with band energies (40 atoms, 90 k-points, bands at 107 k-points, spin-polarised): 74 s on 16 vCPUs (AMD EPYC)"}, {"method": "PBEsol", "program": "our DFT code", "values": {"volume": 11.01}, "minus_measured": {"volume": -0.26}, "volume_above_measured_percent": -2.3, "magnetic_order": "ferromagnetic, undecided", "vCPU_hours": 3.8, "longest_run": "Our DFT code, PBEsol relaxation (40 atoms, 48 k-points, spin-polarised, 8 steps): 2.3 min on 16 vCPUs (AMD EPYC)"}, {"method": "revPBE", "program": "our DFT code", "values": {"volume": 11.83}, "minus_measured": {"volume": 0.56}, "volume_above_measured_percent": 5.0, "magnetic_order": "antiferromagnetic", "vCPU_hours": 4.4, "longest_run": "Our DFT code, revPBE relaxation (20 atoms, 90 k-points, spin-polarised, 16 steps): 3.8 min on 16 vCPUs (Intel Xeon)"}, {"method": "RPBE", "program": "our DFT code", "values": {"volume": 12.02, "a": 10.128, "b": 9.199, "c": 5.353, "β": 105.32}, "minus_measured": {"volume": 0.75, "a": 0.283, "b": 0.17, "c": 0.108, "β": 0.54}, "volume_above_measured_percent": 6.7, "magnetic_order": "antiferromagnetic", "vCPU_hours": 4.2, "longest_run": "Our DFT code, RPBE single point (40 atoms, 80 k-points, spin-polarised): 2.5 min on 16 vCPUs (AMD EPYC)"}, {"method": "PBEsol, at 300 K with vibrations, on the crystal relaxed again in that", "program": "Our DFT code; the learned potential PET-OMat", "relaxed_again_from": "r²SCAN+U", "calculation": "quasi-harmonic phonons", "magnetic_order_of_its_ground_state": "antiferromagnetic", "notes": ["Learned potentials only chose its wavevectors and screened its stability."], "values": {"volume": 11.17}, "details": {"volume": "and 11.01 without them"}, "minus_measured": {"volume": -0.1}, "vCPU_hours": 74, "longest_run": "Our DFT code, PBEsol single point (80 atoms, 36 k-points, spin-polarised): 16 min on 16 vCPUs (Intel Xeon)"}], "GGAs with dispersion forces": [{"method": "BEEF-vdW", "program": "VASP 6.6.1", "values": {"volume": 11.66, "a": 10.022, "b": 9.088, "c": 5.284, "β": 104.33}, "minus_measured": {"volume": 0.39, "a": 0.177, "b": 0.059, "c": 0.039, "β": -0.45}, "volume_above_measured_percent": 3.4, "magnetic_order": "ferromagnetic, undecided"}, {"method": "optB86b-vdW", "program": "VASP 6.6.1", "values": {"volume": 11.14, "a": 9.957, "b": 8.864, "c": 5.193, "β": 103.53}, "minus_measured": {"volume": -0.13, "a": 0.112, "b": -0.165, "c": -0.052, "β": -1.25}, "volume_above_measured_percent": -1.1, "magnetic_order": "ferromagnetic, undecided"}, {"method": "optB88-vdW", "program": "VASP 6.6.1", "values": {"volume": 11.23, "a": 9.973, "b": 8.89, "c": 5.211, "β": 103.56}, "minus_measured": {"volume": -0.04, "a": 0.128, "b": -0.139, "c": -0.034, "β": -1.22}, "volume_above_measured_percent": -0.4, "magnetic_order": "ferromagnetic, undecided"}, {"method": "PBE+D3", "program": "our DFT code", "values": {"volume": 11.18, "a": 9.964, "b": 8.888, "c": 5.199, "β": 103.67}, "minus_measured": {"volume": -0.09, "a": 0.119, "b": -0.141, "c": -0.046, "β": -1.11}, "volume_above_measured_percent": -0.8, "magnetic_order": "antiferromagnetic", "vCPU_hours": 2.0, "longest_run": "Our DFT code, PBE+D3 single point with band energies (40 atoms, 90 k-points, bands at 25 k-points, spin-polarised): 78 s on 16 vCPUs (Intel Xeon)"}, {"method": "rev-vdW-DF2", "program": "VASP 6.6.1", "values": {"volume": 11.17, "a": 9.964, "b": 8.871, "c": 5.2, "β": 103.56}, "minus_measured": {"volume": -0.1, "a": 0.119, "b": -0.158, "c": -0.045, "β": -1.22}, "volume_above_measured_percent": -0.9, "magnetic_order": "ferromagnetic, undecided"}, {"method": "revPBE+D3", "program": "our DFT code", "values": {"volume": 11.2, "a": 9.969, "b": 8.896, "c": 5.194, "β": 103.53}, "minus_measured": {"volume": -0.07, "a": 0.124, "b": -0.133, "c": -0.051, "β": -1.25}, "volume_above_measured_percent": -0.7, "magnetic_order": "antiferromagnetic", "vCPU_hours": 2.0, "longest_run": "Our DFT code, revPBE+D3 single point (20 atoms, 45 k-points, spin-polarised): 2.4 min on 4 vCPUs (Intel Xeon)"}, {"method": "rVV10", "program": "VASP 6.6.1", "values": {"volume": 11.4, "a": 10.019, "b": 8.938, "c": 5.234, "β": 103.42}, "minus_measured": {"volume": 0.13, "a": 0.174, "b": -0.091, "c": -0.011, "β": -1.36}, "volume_above_measured_percent": 1.1, "magnetic_order": "ferromagnetic, undecided"}, {"method": "vdW-DF-cx", "program": "VASP 6.6.1", "values": {"volume": 11.06}, "minus_measured": {"volume": -0.21}, "volume_above_measured_percent": -1.8, "magnetic_order": "antiferromagnetic"}, {"method": "vdW-DF2", "program": "VASP 6.6.1", "values": {"volume": 11.89, "a": 10.089, "b": 9.128, "c": 5.326, "β": 104.04}, "minus_measured": {"volume": 0.62, "a": 0.244, "b": 0.099, "c": 0.081, "β": -0.74}, "volume_above_measured_percent": 5.5, "magnetic_order": "ferromagnetic, undecided"}, {"method": "vdW-DF3-opt2", "program": "VASP 6.6.1", "values": {"volume": 11.11, "a": 9.949, "b": 8.848, "c": 5.19, "β": 103.5}, "minus_measured": {"volume": -0.16, "a": 0.104, "b": -0.181, "c": -0.055, "β": -1.28}, "volume_above_measured_percent": -1.5, "magnetic_order": "ferromagnetic, undecided"}], "meta-GGAs": [{"method": "LAK", "program": "VASP 6.6.1", "values": {"volume": 11.37, "a": 9.891, "b": 9.037, "c": 5.251, "β": 104.23}, "minus_measured": {"volume": 0.1, "a": 0.046, "b": 0.008, "c": 0.006, "β": -0.55}, "volume_above_measured_percent": 0.9, "magnetic_order": "ferromagnetic"}, {"method": "MS2", "program": "VASP 6.6.1", "values": {"volume": 10.62, "a": 9.692, "b": 8.789, "c": 5.196, "β": 106.25}, "minus_measured": {"volume": -0.65, "a": -0.153, "b": -0.24, "c": -0.049, "β": 1.47}, "volume_above_measured_percent": -5.8, "magnetic_order": "none"}, {"method": "revTPSS", "program": "VASP 6.6.1", "values": {"volume": 11.27, "a": 9.928, "b": 8.964, "c": 5.225, "β": 104.11}, "minus_measured": {"volume": 0.0, "a": 0.083, "b": -0.065, "c": -0.02, "β": -0.67}, "volume_above_measured_percent": 0.0, "magnetic_order": "antiferromagnetic"}, {"method": "r²SCAN", "program": "our DFT code", "values": {"volume": 11.23, "a": 9.85, "b": 8.991, "c": 5.237, "β": 104.45}, "minus_measured": {"volume": -0.04, "a": 0.005, "b": -0.038, "c": -0.008, "β": -0.33}, "volume_above_measured_percent": -0.4, "magnetic_order": "antiferromagnetic", "vCPU_hours": 3.6, "longest_run": "Our DFT code, r²SCAN relaxation (40 atoms, 24 k-points, spin-polarised, 11 steps): 2.9 min on 16 vCPUs (AMD EPYC)"}, {"method": "r²SCAN+D3", "program": "our DFT code", "values": {"volume": 11.1, "a": 9.819, "b": 8.946, "c": 5.213, "β": 104.22}, "minus_measured": {"volume": -0.17, "a": -0.026, "b": -0.083, "c": -0.032, "β": -0.56}, "volume_above_measured_percent": -1.5, "magnetic_order": "antiferromagnetic", "vCPU_hours": 4.1, "longest_run": "Our DFT code, r²SCAN+D3 relaxation (20 atoms, 90 k-points, spin-polarised, 10 steps): 2.4 min on 16 vCPUs (Intel Xeon)"}, {"method": "r²SCAN+D4", "program": "our DFT code", "values": {"volume": 11.13, "a": 9.825, "b": 8.956, "c": 5.219, "β": 104.28}, "minus_measured": {"volume": -0.14, "a": -0.02, "b": -0.073, "c": -0.026, "β": -0.5}, "volume_above_measured_percent": -1.3, "magnetic_order": "antiferromagnetic", "vCPU_hours": 3.7, "longest_run": "Our DFT code, r²SCAN+D4 relaxation (40 atoms, 24 k-points, spin-polarised, 11 steps): 3.8 min on 16 vCPUs (AMD EPYC)"}, {"method": "r²SCAN+rVV10", "program": "our DFT code", "values": {"volume": 11.1, "a": 9.821, "b": 8.942, "c": 5.212, "β": 104.14}, "minus_measured": {"volume": -0.17, "a": -0.024, "b": -0.087, "c": -0.033, "β": -0.64}, "volume_above_measured_percent": -1.5, "magnetic_order": "antiferromagnetic", "vCPU_hours": 6.5, "longest_run": "Our DFT code, r²SCAN+rVV10 relaxation (40 atoms, 3×3×3 k-mesh, spin-polarised, 10 steps): 5.5 min on 16 vCPUs (AMD EPYC)"}], "functionals with a Hubbard U": [{"method": "PBE+U", "program": "our DFT code", "values": {"volume": 11.75, "a": 9.979, "b": 9.156, "c": 5.333, "β": 105.34}, "minus_measured": {"volume": 0.48, "a": 0.134, "b": 0.127, "c": 0.088, "β": 0.56}, "volume_above_measured_percent": 4.2, "magnetic_order": "antiferromagnetic", "vCPU_hours": 2.7, "longest_run": "Our DFT code, PBE+U single point with band energies (40 atoms, 90 k-points, bands at 81 k-points, spin-polarised): 2.3 min on 16 vCPUs (Intel Xeon)"}, {"method": "r²SCAN+U", "program": "our DFT code", "values": {"volume": 11.31, "a": 9.85, "b": 9.031, "c": 5.256, "β": 104.67}, "minus_measured": {"volume": 0.04, "a": 0.005, "b": 0.002, "c": 0.011, "β": -0.11}, "volume_above_measured_percent": 0.3, "magnetic_order": "antiferromagnetic", "vCPU_hours": 2.4, "longest_run": "Our DFT code, r²SCAN+U single point (20 atoms, 45 k-points, spin-polarised): 6.1 min on 4 vCPUs (Intel Xeon)"}, {"method": "r²SCAN+U, at 300 K with vibrations", "program": "Our DFT code; the learned potential PET-OMat", "structure_from": "r²SCAN+U", "calculation": "quasi-harmonic phonons", "magnetic_order_of_its_ground_state": "antiferromagnetic", "notes": ["Learned potentials only chose its wavevectors and screened its stability."], "values": {"volume": 11.47}, "details": {"volume": "and 11.31 without them"}, "minus_measured": {"volume": 0.2}, "vCPU_hours": 70, "longest_run": "Our DFT code, r²SCAN+U single point (80 atoms, 18 k-points, spin-polarised): 13 min on 16 vCPUs (AMD EPYC)"}], "hybrid functionals": [{"method": "B3LYP", "program": "our DFT code", "values": {"volume": 11.68, "a": 9.965, "b": 9.134, "c": 5.328, "β": 105.64}, "minus_measured": {"volume": 0.41, "a": 0.12, "b": 0.105, "c": 0.083, "β": 0.86}, "volume_above_measured_percent": 3.6, "magnetic_order": "antiferromagnetic, undecided", "vCPU_hours": 108, "longest_run": "Our DFT code, B3LYP relaxation (40 atoms, 16 k-points, spin-polarised, 11 steps): 4.8 h on 16 vCPUs (Intel Xeon)"}, {"method": "HSE06", "program": "our DFT code", "values": {"volume": 11.37, "a": 9.87, "b": 9.059, "c": 5.27, "β": 105.15}, "minus_measured": {"volume": 0.1, "a": 0.025, "b": 0.03, "c": 0.025, "β": 0.37}, "volume_above_measured_percent": 0.9, "magnetic_order": "ferromagnetic", "vCPU_hours": 59, "longest_run": "Our DFT code, HSE06 relaxation (40 atoms, 16 k-points, spin-polarised, 8 steps): 2.2 h on 16 vCPUs (AMD EPYC)"}, {"method": "HSE06+D3", "program": "our DFT code", "values": {"volume": 11.05, "a": 9.786, "b": 8.952, "c": 5.209, "β": 104.43}, "minus_measured": {"volume": -0.22, "a": -0.059, "b": -0.077, "c": -0.036, "β": -0.35}, "volume_above_measured_percent": -2.0, "magnetic_order": "ferromagnetic", "vCPU_hours": 60, "longest_run": "Our DFT code, HSE06+D3 relaxation (40 atoms, 16 k-points, spin-polarised, 6 steps): 2.0 h on 16 vCPUs (Intel Xeon)"}, {"method": "HSEsol", "program": "our DFT code", "values": {"volume": 11.04, "a": 9.783, "b": 8.947, "c": 5.219, "β": 104.8}, "minus_measured": {"volume": -0.23, "a": -0.062, "b": -0.082, "c": -0.026, "β": 0.02}, "volume_above_measured_percent": -2.0, "magnetic_order": "ferromagnetic", "vCPU_hours": 50, "longest_run": "Our DFT code, HSEsol relaxation (40 atoms, 16 k-points, spin-polarised, 6 steps): 88 min on 16 vCPUs (AMD EPYC)"}, {"method": "r²SCAN0", "program": "our DFT code", "values": {"volume": 11.13, "a": 9.794, "b": 8.99, "c": 5.228, "β": 104.71}, "minus_measured": {"volume": -0.14, "a": -0.051, "b": -0.039, "c": -0.017, "β": -0.07}, "volume_above_measured_percent": -1.2, "magnetic_order": "ferromagnetic", "vCPU_hours": 65, "longest_run": "Our DFT code, r²SCAN0 relaxation (40 atoms, 16 k-points, spin-polarised, 6 steps): 2.4 h on 16 vCPUs (AMD EPYC)"}, {"method": "r²SCANh", "program": "our DFT code", "values": {"volume": 11.19, "a": 9.825, "b": 8.993, "c": 5.235, "β": 104.58}, "minus_measured": {"volume": -0.08, "a": -0.02, "b": -0.036, "c": -0.01, "β": -0.2}, "volume_above_measured_percent": -0.7, "magnetic_order": "ferromagnetic", "vCPU_hours": 39, "longest_run": "Our DFT code, r²SCANh relaxation (40 atoms, 16 k-points, spin-polarised, 6 steps): 69 min on 16 vCPUs (Intel Xeon)"}]}, "without_a_value": [{"methods": ["r²SCAN in VASP"], "why": "It gave no result. The electrons settled in another state when the bands were calculated."}, {"methods": ["SCAN in VASP"], "why": "Our set-up doesn't run it."}, {"methods": ["OFR2 in VASP"], "why": "Our set-up doesn't run it."}, {"methods": ["AFQMC on the volume"], "why": "Our set-up doesn't run it: As it's set up here, AFQMC walks closed shells at one k-point, so it takes only an insulator without moments, and this crystal isn't one."}], "notes_on_the_results": {"notes_on_several_methods": [{"methods": ["AM05", "PBEsol", "revPBE", "vdW-DF-cx"], "note": "Its relaxed structure has space group P-1."}]}}